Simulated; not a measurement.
{"formula": "Na2W2O7", "space_group": "Cmce", "property": "cell", "units": {"volume": "Å³ per atom", "a": "Å", "b": "Å", "c": "Å"}, "notes": ["The measured volume is a single paper's, mostly at room temperature, and other papers' can differ from it by 1 or 2%.", "A calculated cell leaves out zero-point and thermal expansion, unless its method names them.", "The starting structure is a measured one from the Crystallography Open Database, with 44 atoms in the primitive cell.", "The ground states with a U are in PBE+U (U = 6.2 eV on W).", "A method without structure_from relaxed the crystal itself. Its time sums all of its runs on this crystal, with any search of magnetic orders. A method with structure_from starts from that ground state, whose runs its time leaves out, and so does one with relaxed_again_from, which then relaxes the crystal by its own method. Runs on elements and free atoms, which many crystals share, are mostly left out too. Machines differ, so like runs' times can differ severalfold. K-points are counted before symmetry."], "measured": [{"quantity": "volume", "value": 14.36, "conditions": "at an unlisted temperature", "source": "Okada et al., Acta Crystallographica B 31, 1200, 1975; COD 2106575"}, {"quantity": "a", "value": 7.216, "conditions": "at an unlisted temperature", "source": "Okada et al., Acta Crystallographica B 31, 1200, 1975; COD 2106575"}, {"quantity": "b", "value": 11.899, "conditions": "at an unlisted temperature", "source": "Okada et al., Acta Crystallographica B 31, 1200, 1975; COD 2106575"}, {"quantity": "c", "value": 14.716, "conditions": "at an unlisted temperature", "source": "Okada et al., Acta Crystallographica B 31, 1200, 1975; COD 2106575"}], "calculated": {"the local density approximation": [{"method": "LDA", "program": "dft", "values": {"volume": 13.65, "a": 7.157, "b": 11.601, "c": 14.471}, "minus_measured": {"volume": -0.71, "a": -0.059, "b": -0.298, "c": -0.245}, "volume_above_measured_percent": -4.9, "vCPU_hours": 0.33, "longest_run": "LDA single point (44 atoms, 16 k-points, spin-polarised): 86 s on 4 vCPUs (Intel Xeon)"}], "GGAs": [{"method": "BLYP", "program": "dft", "values": {"volume": 15.54, "a": 7.328, "b": 12.221, "c": 15.268}, "minus_measured": {"volume": 1.18, "a": 0.112, "b": 0.322, "c": 0.552}, "volume_above_measured_percent": 8.2, "vCPU_hours": 0.42, "longest_run": "BLYP single point with band energies (44 atoms, 16 k-points, bands at 48 k-points): 25 s on 16 vCPUs (AMD EPYC)"}, {"method": "PBE", "program": "dft", "values": {"volume": 15.11, "a": 7.282, "b": 12.123, "c": 15.06}, "minus_measured": {"volume": 0.75, "a": 0.066, "b": 0.224, "c": 0.344}, "volume_above_measured_percent": 5.2, "vCPU_hours": 0.64, "longest_run": "PBE single point (44 atoms, 16 k-points, spin-polarised): 94 s on 4 vCPUs (Intel Xeon)"}, {"method": "PBEsol", "program": "dft", "values": {"volume": 14.48, "a": 7.224, "b": 11.919, "c": 14.794}, "minus_measured": {"volume": 0.12, "a": 0.008, "b": 0.02, "c": 0.078}, "volume_above_measured_percent": 0.8, "vCPU_hours": 0.27, "longest_run": "PBEsol single point (44 atoms, 16 k-points, spin-polarised): 21 s on 4 vCPUs (AMD EPYC)"}, {"method": "revPBE", "program": "dft", "values": {"volume": 15.83, "a": 7.33, "b": 12.381, "c": 15.351}, "minus_measured": {"volume": 1.47, "a": 0.114, "b": 0.482, "c": 0.635}, "volume_above_measured_percent": 10.3, "vCPU_hours": 0.46, "longest_run": "revPBE single point with band energies (44 atoms, 16 k-points, bands at 56 k-points): 25 s on 16 vCPUs (AMD EPYC)"}, {"method": "RPBE", "program": "dft", "values": {"volume": 15.95, "a": 7.339, "b": 12.414, "c": 15.403}, "minus_measured": {"volume": 1.59, "a": 0.123, "b": 0.515, "c": 0.687}, "volume_above_measured_percent": 11.1, "vCPU_hours": 0.42, "longest_run": "RPBE single point with band energies (44 atoms, 18 k-points, bands at 56 k-points): 23 s on 16 vCPUs (AMD EPYC)"}], "GGAs with dispersion forces": [{"method": "PBE+D3", "program": "dft", "caution": "Some of these results are doubtful; see the notes after them.", "values": {"volume": 14.69, "a": 7.255, "b": 12.026, "c": 14.82}, "minus_measured": {"volume": 0.33, "a": 0.039, "b": 0.127, "c": 0.104}, "volume_above_measured_percent": 2.3, "vCPU_hours": 0.56, "longest_run": "PBE+D3 single point (44 atoms, 16 k-points, spin-polarised): 94 s on 4 vCPUs (Intel Xeon)", "notes_on_the_results": {"notes": ["D3's coefficients change steeply with this crystal's size, which may have given it a false cell, energy, modulus or magnetic order."]}}, {"method": "revPBE+D3", "program": "dft", "caution": "Some of these results are doubtful; see the notes after them.", "values": {"volume": 14.71, "a": 7.267, "b": 12.047, "c": 14.789}, "minus_measured": {"volume": 0.35, "a": 0.051, "b": 0.148, "c": 0.073}, "volume_above_measured_percent": 2.5, "vCPU_hours": 0.46, "longest_run": "revPBE+D3 single point (44 atoms, 16 k-points, spin-polarised): 66 s on 4 vCPUs (Intel Xeon)", "notes_on_the_results": {"notes": ["D3's coefficients change steeply with this crystal's size, which may have given it a false cell, energy, modulus or magnetic order."]}}], "meta-GGAs": [{"method": "r²SCAN", "program": "dft", "values": {"volume": 14.35, "a": 7.214, "b": 11.878, "c": 14.734}, "minus_measured": {"volume": -0.01, "a": -0.002, "b": -0.021, "c": 0.018}, "volume_above_measured_percent": -0.1, "vCPU_hours": 0.45, "longest_run": "r²SCAN single point (44 atoms, 16 k-points): 56 s on 4 vCPUs (Intel Xeon)"}, {"method": "r²SCAN+D3", "program": "dft", "values": {"volume": 14.1, "a": 7.201, "b": 11.788, "c": 14.613}, "minus_measured": {"volume": -0.26, "a": -0.015, "b": -0.111, "c": -0.103}, "volume_above_measured_percent": -1.8, "vCPU_hours": 0.48, "longest_run": "r²SCAN+D3 relaxation (44 atoms, 16 k-points, 6 steps): 21 s on 16 vCPUs (AMD EPYC)"}, {"method": "r²SCAN+D4", "program": "dft", "values": {"volume": 14.17, "a": 7.205, "b": 11.816, "c": 14.652}, "minus_measured": {"volume": -0.19, "a": -0.011, "b": -0.083, "c": -0.064}, "volume_above_measured_percent": -1.3, "vCPU_hours": 0.56, "longest_run": "r²SCAN+D4 single point with band energies (44 atoms, 16 k-points, bands at 56 k-points): 29 s on 16 vCPUs (AMD EPYC)"}, {"method": "r²SCAN+rVV10", "program": "dft", "values": {"volume": 14.05, "a": 7.198, "b": 11.777, "c": 14.581}, "minus_measured": {"volume": -0.31, "a": -0.018, "b": -0.122, "c": -0.135}, "volume_above_measured_percent": -2.2, "vCPU_hours": 0.74, "longest_run": "r²SCAN+rVV10 single point with band energies (44 atoms, 16 k-points, bands at 48 k-points): 51 s on 16 vCPUs (Intel Xeon)"}], "functionals with a Hubbard U": [{"method": "PBE+U", "program": "dft", "values": {"volume": 15.17, "a": 7.298, "b": 12.124, "c": 15.084}, "minus_measured": {"volume": 0.81, "a": 0.082, "b": 0.225, "c": 0.368}, "volume_above_measured_percent": 5.6, "vCPU_hours": 0.55, "longest_run": "PBE+U relaxation (44 atoms, 16 k-points, 7 steps): 39 s on 16 vCPUs (AMD EPYC)"}], "hybrid functionals": [{"method": "B3LYP", "program": "dft", "values": {"volume": 14.98, "a": 7.258, "b": 12.055, "c": 15.061}, "minus_measured": {"volume": 0.62, "a": 0.042, "b": 0.156, "c": 0.345}, "volume_above_measured_percent": 4.3, "vCPU_hours": 1.4, "longest_run": "B3LYP relaxation (44 atoms, 12 k-points, 7 steps): 2.1 min on 16 vCPUs (AMD EPYC)"}, {"method": "HSE06", "program": "dft", "values": {"volume": 14.64, "a": 7.212, "b": 11.989, "c": 14.902}, "minus_measured": {"volume": 0.28, "a": -0.004, "b": 0.09, "c": 0.186}, "volume_above_measured_percent": 2.0, "vCPU_hours": 1.5, "longest_run": "HSE06 relaxation (44 atoms, 12 k-points, 6 steps): 89 s on 16 vCPUs (AMD EPYC)"}, {"method": "HSE06+D3", "program": "dft", "caution": "Some of these results are doubtful; see the notes after them.", "values": {"volume": 13.96, "a": 7.176, "b": 11.751, "c": 14.572}, "minus_measured": {"volume": -0.4, "a": -0.04, "b": -0.148, "c": -0.144}, "volume_above_measured_percent": -2.8, "vCPU_hours": 1.4, "longest_run": "HSE06+D3 relaxation (44 atoms, 12 k-points, 6 steps): 99 s on 16 vCPUs (AMD EPYC)", "notes_on_the_results": {"notes": ["D3's coefficients change steeply with this crystal's size, which may have given it a false cell, energy, modulus or magnetic order."]}}, {"method": "HSEsol", "program": "dft", "values": {"volume": 14.2, "a": 7.175, "b": 11.839, "c": 14.711}, "minus_measured": {"volume": -0.16, "a": -0.041, "b": -0.06, "c": -0.005}, "volume_above_measured_percent": -1.1, "vCPU_hours": 3.9, "longest_run": "HSEsol relaxation (44 atoms, 12 k-points, 5 steps): 10 min on 16 vCPUs (AMD EPYC)"}, {"method": "PBE0", "program": "dft", "values": {"volume": 14.63, "a": 7.212, "b": 11.987, "c": 14.897}, "minus_measured": {"volume": 0.27, "a": -0.004, "b": 0.088, "c": 0.181}, "volume_above_measured_percent": 1.9, "vCPU_hours": 1.5, "longest_run": "PBE0 relaxation (44 atoms, 12 k-points, 6 steps): 2.3 min on 16 vCPUs (AMD EPYC)"}, {"method": "r²SCAN0", "program": "dft", "values": {"volume": 14.15, "a": 7.174, "b": 11.821, "c": 14.684}, "minus_measured": {"volume": -0.21, "a": -0.042, "b": -0.078, "c": -0.032}, "volume_above_measured_percent": -1.4, "vCPU_hours": 1.7, "longest_run": "r²SCAN0 relaxation (44 atoms, 12 k-points, 7 steps): 2.5 min on 16 vCPUs (AMD EPYC)"}, {"method": "r²SCANh", "program": "dft", "values": {"volume": 14.27, "a": 7.197, "b": 11.855, "c": 14.715}, "minus_measured": {"volume": -0.09, "a": -0.019, "b": -0.044, "c": -0.001}, "volume_above_measured_percent": -0.6, "vCPU_hours": 1.2, "longest_run": "r²SCANh relaxation (44 atoms, 12 k-points, 6 steps): 92 s on 16 vCPUs (AMD EPYC)"}]}}